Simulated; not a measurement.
{"formula": "La", "space_group": "P6_3/mmc", "property": "Sommerfeld coefficient", "units": {"Sommerfeld coefficient": "mJ/(mol K²)"}, "notes": ["A measured coefficient includes the enhancement of the electrons' mass by phonons and by spin fluctuations.", "The measured volume is a single paper's, mostly at room temperature, and other papers' can differ from it by 1 or 2%.", "A value from a ground state's bands leaves out spin–orbit coupling.", "The starting structure is a measured one from the Crystallography Open Database, with 4 atoms in the primitive cell.", "Each ground state has the lowest of a few collinear magnetic orders, which needn't be the real crystal's.", "A method without structure_from relaxed the crystal itself. Its time sums all of its runs on this crystal, with any search of magnetic orders. A method with structure_from starts from that ground state, whose runs its time leaves out, and so does one with relaxed_again_from, which then relaxes the crystal by its own method. Runs on elements and free atoms, which many crystals share, are mostly left out too. Machines differ, so like runs' times can differ severalfold. K-points are counted before symmetry."], "measured": [{"quantity": "Sommerfeld coefficient", "value": 9.45, "source": "quoted by Petrović et al., Materials, 2023"}], "calculated": {"the local density approximation": [{"method": "LDA's bands alone, averaged over about 0.1 eV", "program": "our DFT code", "values": {"Sommerfeld coefficient": 3.46}, "minus_measured": {"Sommerfeld coefficient": -5.99}, "volume_above_measured_percent": -13.9, "magnetic_order": "none", "vCPU_hours": 0.08, "longest_run": "Our DFT code, LDA relaxation (4 atoms, 2,166 k-points, 4 steps): 21 s on 4 vCPUs (AMD EPYC)"}], "GGAs": [{"method": "AM05's bands alone, averaged over about 0.1 eV", "program": "VASP 6.6.1", "values": {"Sommerfeld coefficient": 3.82}, "minus_measured": {"Sommerfeld coefficient": -5.63}, "volume_above_measured_percent": -7.7, "magnetic_order": "none"}, {"method": "BLYP's bands alone, averaged over about 0.1 eV", "program": "our DFT code", "values": {"Sommerfeld coefficient": 4.64}, "minus_measured": {"Sommerfeld coefficient": -4.81}, "volume_above_measured_percent": 6.8, "magnetic_order": "none", "vCPU_hours": 0.059, "longest_run": "Our DFT code, BLYP relaxation (4 atoms, 1,734 k-points, 4 steps): 24 s on 4 vCPUs (AMD EPYC)"}, {"method": "PBE's bands alone, averaged over about 0.1 eV", "program": "our DFT code", "values": {"Sommerfeld coefficient": 4.24}, "minus_measured": {"Sommerfeld coefficient": -5.21}, "volume_above_measured_percent": -0.8, "magnetic_order": "none", "vCPU_hours": 0.053, "longest_run": "Our DFT code, PBE relaxation (4 atoms, 1,800 k-points, 4 steps): 21 s on 4 vCPUs (AMD EPYC)"}, {"method": "PBEsol's bands alone, averaged over about 0.1 eV", "program": "our DFT code", "values": {"Sommerfeld coefficient": 3.67}, "minus_measured": {"Sommerfeld coefficient": -5.78}, "volume_above_measured_percent": -9.3, "magnetic_order": "none", "vCPU_hours": 0.089, "longest_run": "Our DFT code, PBEsol relaxation (4 atoms, 1,944 k-points, 4 steps): 20 s on 4 vCPUs (AMD EPYC)"}, {"method": "revPBE's bands alone, averaged over about 0.1 eV", "program": "our DFT code", "values": {"Sommerfeld coefficient": 4.41}, "minus_measured": {"Sommerfeld coefficient": -5.04}, "volume_above_measured_percent": 3.0, "magnetic_order": "none", "vCPU_hours": 0.06, "longest_run": "Our DFT code, revPBE relaxation (4 atoms, 1,734 k-points, 4 steps): 22 s on 4 vCPUs (AMD EPYC)"}, {"method": "RPBE's bands alone, averaged over about 0.1 eV", "program": "our DFT code", "values": {"Sommerfeld coefficient": 4.45}, "minus_measured": {"Sommerfeld coefficient": -5.0}, "volume_above_measured_percent": 4.6, "magnetic_order": "none", "vCPU_hours": 0.06, "longest_run": "Our DFT code, RPBE relaxation (4 atoms, 1,734 k-points, 4 steps): 22 s on 4 vCPUs (AMD EPYC)"}], "GGAs with dispersion forces": [{"method": "BEEF-vdW's bands alone, averaged over about 0.1 eV", "program": "VASP 6.6.1", "values": {"Sommerfeld coefficient": 4.3}, "minus_measured": {"Sommerfeld coefficient": -5.15}, "volume_above_measured_percent": 0.3, "magnetic_order": "none"}, {"method": "optB86b-vdW's bands alone, averaged over about 0.1 eV", "program": "VASP 6.6.1", "values": {"Sommerfeld coefficient": 3.87}, "minus_measured": {"Sommerfeld coefficient": -5.58}, "volume_above_measured_percent": -6.8, "magnetic_order": "none"}, {"method": "optB88-vdW's bands alone, averaged over about 0.1 eV", "program": "VASP 6.6.1", "values": {"Sommerfeld coefficient": 4.02}, "minus_measured": {"Sommerfeld coefficient": -5.43}, "volume_above_measured_percent": -4.2, "magnetic_order": "none"}, {"method": "PBE+D3's bands alone, averaged over about 0.1 eV", "program": "our DFT code", "values": {"Sommerfeld coefficient": 3.71}, "minus_measured": {"Sommerfeld coefficient": -5.74}, "volume_above_measured_percent": -8.3, "magnetic_order": "none", "vCPU_hours": 0.09, "longest_run": "Our DFT code, PBE+D3 relaxation (4 atoms, 1,944 k-points, 4 steps): 20 s on 4 vCPUs (AMD EPYC)"}, {"method": "rev-vdW-DF2's bands alone, averaged over about 0.1 eV", "program": "VASP 6.6.1", "values": {"Sommerfeld coefficient": 3.91}, "minus_measured": {"Sommerfeld coefficient": -5.54}, "volume_above_measured_percent": -6.1, "magnetic_order": "none"}, {"method": "revPBE+D3's bands alone, averaged over about 0.1 eV", "program": "our DFT code", "values": {"Sommerfeld coefficient": 3.6}, "minus_measured": {"Sommerfeld coefficient": -5.85}, "volume_above_measured_percent": -10.2, "magnetic_order": "none", "vCPU_hours": 0.092, "longest_run": "Our DFT code, revPBE+D3 relaxation (4 atoms, 1,944 k-points, 4 steps): 21 s on 4 vCPUs (AMD EPYC)"}, {"method": "rVV10's bands alone, averaged over about 0.1 eV", "program": "VASP 6.6.1", "values": {"Sommerfeld coefficient": 4.09}, "minus_measured": {"Sommerfeld coefficient": -5.36}, "volume_above_measured_percent": 1.2, "magnetic_order": "none"}, {"method": "vdW-DF-cx's bands alone, averaged over about 0.1 eV", "program": "VASP 6.6.1", "values": {"Sommerfeld coefficient": 3.76}, "minus_measured": {"Sommerfeld coefficient": -5.69}, "volume_above_measured_percent": -9.4, "magnetic_order": "none"}, {"method": "vdW-DF2's bands alone, averaged over about 0.1 eV", "program": "VASP 6.6.1", "values": {"Sommerfeld coefficient": 4.47}, "minus_measured": {"Sommerfeld coefficient": -4.98}, "volume_above_measured_percent": 9.2, "magnetic_order": "none"}, {"method": "vdW-DF3-opt2's bands alone, averaged over about 0.1 eV", "program": "VASP 6.6.1", "values": {"Sommerfeld coefficient": 3.87}, "minus_measured": {"Sommerfeld coefficient": -5.58}, "volume_above_measured_percent": -6.9, "magnetic_order": "none"}], "meta-GGAs": [{"method": "LAK's bands alone, averaged over about 0.1 eV", "program": "VASP 6.6.1", "qualified_as": {"Sommerfeld coefficient": "in its own antiferromagnetic order"}, "values": {"Sommerfeld coefficient": 3.39}, "minus_measured": {"Sommerfeld coefficient": -6.06}, "volume_above_measured_percent": 14.7, "magnetic_order": "antiferromagnetic"}, {"method": "MS2's bands alone, averaged over about 0.1 eV", "program": "VASP 6.6.1", "values": {"Sommerfeld coefficient": 3.69}, "minus_measured": {"Sommerfeld coefficient": -5.76}, "volume_above_measured_percent": -4.6, "magnetic_order": "none"}, {"method": "revTPSS's bands alone, averaged over about 0.1 eV", "program": "VASP 6.6.1", "values": {"Sommerfeld coefficient": 3.76}, "minus_measured": {"Sommerfeld coefficient": -5.69}, "volume_above_measured_percent": -5.5, "magnetic_order": "none"}, {"method": "r²SCAN's bands alone, averaged over about 0.1 eV", "program": "our DFT code", "values": {"Sommerfeld coefficient": 3.83}, "minus_measured": {"Sommerfeld coefficient": -5.62}, "volume_above_measured_percent": -0.4, "magnetic_order": "none", "vCPU_hours": 0.11, "longest_run": "Our DFT code, r²SCAN single point (4 atoms, 243 k-points, spin-polarised, light settings): 23 s on 4 vCPUs (Intel Xeon)"}, {"method": "r²SCAN's bands alone, averaged over about 0.1 eV", "program": "VASP 6.6.1", "values": {"Sommerfeld coefficient": 3.6}, "minus_measured": {"Sommerfeld coefficient": -5.85}, "volume_above_measured_percent": -0.1, "magnetic_order": "none"}, {"method": "r²SCAN+D3's bands alone, averaged over about 0.1 eV", "program": "our DFT code", "values": {"Sommerfeld coefficient": 3.59}, "minus_measured": {"Sommerfeld coefficient": -5.86}, "volume_above_measured_percent": -4.2, "magnetic_order": "none", "vCPU_hours": 0.38, "longest_run": "Our DFT code, r²SCAN+D3 single point (8 atoms, 150 k-points, spin-polarised, light settings): 54 s on 4 vCPUs (AMD EPYC)"}, {"method": "r²SCAN+D4's bands alone, averaged over about 0.1 eV", "program": "our DFT code", "values": {"Sommerfeld coefficient": 3.7}, "minus_measured": {"Sommerfeld coefficient": -5.75}, "volume_above_measured_percent": -1.9, "magnetic_order": "none", "vCPU_hours": 0.23, "longest_run": "Our DFT code, r²SCAN+D4 single point (8 atoms, 150 k-points, spin-polarised, light settings): 54 s on 4 vCPUs (AMD EPYC)"}, {"method": "r²SCAN+rVV10's bands alone, averaged over about 0.1 eV", "program": "our DFT code", "values": {"Sommerfeld coefficient": 3.61}, "minus_measured": {"Sommerfeld coefficient": -5.84}, "volume_above_measured_percent": -3.8, "magnetic_order": "none", "vCPU_hours": 0.34, "longest_run": "Our DFT code, r²SCAN+rVV10 relaxation (4 atoms, 400 k-points, 7 steps): 33 s on 4 vCPUs (AMD EPYC)"}, {"method": "SCAN's bands alone, averaged over about 0.1 eV", "program": "VASP 6.6.1", "values": {"Sommerfeld coefficient": 3.58}, "minus_measured": {"Sommerfeld coefficient": -5.87}, "volume_above_measured_percent": -0.7, "magnetic_order": "none"}]}, "without_a_value": [{"methods": ["OFR2 in VASP"], "why": "Our set-up doesn't run it."}]}